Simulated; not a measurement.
{"formula": "NaNO2", "space_group": "Imm2", "property": "sound and Debye temperature", "units": {"Debye temperature": "K"}, "notes": ["The starting structure is a measured one from the Crystallography Open Database, with 4 atoms in the primitive cell.", "A method without structure_from relaxed the crystal itself. Its time sums all of its runs on this crystal, with any search of magnetic orders. A method with structure_from starts from that ground state, whose runs its time leaves out, and so does one with relaxed_again_from, which then relaxes the crystal by its own method. Runs on elements and free atoms, which many crystals share, are mostly left out too. Machines differ, so like runs' times can differ severalfold. K-points are counted before symmetry."], "measured": [{"quantity": "Debye temperature", "value": 302, "conditions": "from the heat capacity, on a single crystal", "source": "Lawless, Physical Review B, 1982"}], "calculated": {"hybrid functionals": [{"method": "B3LYP, from the polycrystal's moduli", "program": "dft", "structure_from": "B3LYP", "calculation": "small strains in a hybrid", "notes": ["The DFT code strained the relaxed crystal in B3LYP. Its stresses are corrected for a coarse k-mesh by runs of r²SCAN."], "values": {"Debye temperature": 342}, "minus_measured": {"Debye temperature": 40}, "vCPU_hours": 1.4, "longest_run": "B3LYP relaxation in a fixed cell for the elastic constants (4 atoms, 5×5×5 k-mesh, 3 steps): 2.3 min on 16 vCPUs (AMD EPYC)"}, {"method": "HSE06+D3, from the polycrystal's moduli", "program": "dft", "structure_from": "HSE06+D3", "calculation": "small strains in HSE06", "notes": ["The DFT code strained the relaxed crystal in HSE06+D3. Its stresses are corrected for a coarse k-mesh by runs of r²SCAN+rVV10."], "values": {"Debye temperature": 351}, "minus_measured": {"Debye temperature": 49}, "vCPU_hours": 1.5, "longest_run": "HSE06+D3 relaxation in a fixed cell for the elastic constants (4 atoms, 144 k-points, 4 steps): 73 s on 16 vCPUs (Intel Xeon)"}, {"method": "HSE06, from the polycrystal's moduli", "program": "dft", "structure_from": "HSE06", "calculation": "small strains in HSE06", "notes": ["The DFT code strained the relaxed crystal in HSE06. Its stresses are corrected for a coarse k-mesh by runs of r²SCAN."], "values": {"Debye temperature": 341}, "minus_measured": {"Debye temperature": 39}, "vCPU_hours": 1.2, "longest_run": "HSE06 relaxation in a fixed cell for the elastic constants (4 atoms, 128 k-points, 3 steps): 62 s on 16 vCPUs (AMD EPYC)"}, {"method": "HSEsol, from the polycrystal's moduli", "program": "dft", "structure_from": "HSEsol", "calculation": "small strains in a hybrid", "notes": ["The DFT code strained the relaxed crystal in HSEsol. Its stresses are corrected for a coarse k-mesh by runs of r²SCAN."], "values": {"Debye temperature": 343}, "minus_measured": {"Debye temperature": 41}, "vCPU_hours": 1.5, "longest_run": "HSEsol relaxation in a fixed cell for the elastic constants (4 atoms, 144 k-points, 5 steps): 65 s on 16 vCPUs (AMD EPYC)"}, {"method": "PBE0, from the polycrystal's moduli", "program": "dft", "structure_from": "PBE0", "calculation": "small strains in a hybrid", "notes": ["The DFT code strained the relaxed crystal in PBE0. Its stresses are corrected for a coarse k-mesh by runs of r²SCAN."], "values": {"Debye temperature": 341}, "minus_measured": {"Debye temperature": 39}, "vCPU_hours": 1.3, "longest_run": "PBE0 relaxation in a fixed cell for the elastic constants (4 atoms, 128 k-points, 2 steps): 62 s on 16 vCPUs (Intel Xeon)"}, {"method": "r²SCAN0, from the polycrystal's moduli", "program": "dft", "structure_from": "r²SCAN0", "calculation": "small strains in a hybrid", "notes": ["The DFT code strained the relaxed crystal in r²SCAN0. Its stresses are corrected for a coarse k-mesh by runs of r²SCAN."], "values": {"Debye temperature": 354}, "minus_measured": {"Debye temperature": 52}, "vCPU_hours": 1.7, "longest_run": "r²SCAN0 relaxation in a fixed cell for the elastic constants (4 atoms, 144 k-points, 4 steps): 79 s on 16 vCPUs (Intel Xeon)"}, {"method": "r²SCANh, from the polycrystal's moduli", "program": "dft", "structure_from": "r²SCANh", "calculation": "small strains in a hybrid", "notes": ["The DFT code strained the relaxed crystal in r²SCANh. Its stresses are corrected for a coarse k-mesh by runs of r²SCAN."], "values": {"Debye temperature": 348}, "minus_measured": {"Debye temperature": 46}, "vCPU_hours": 1.2, "longest_run": "r²SCANh relaxation in a fixed cell for the elastic constants (4 atoms, 144 k-points, 4 steps): 47 s on 16 vCPUs (AMD EPYC)"}]}}